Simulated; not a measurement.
{"formula": "MgCu2", "space_group": "Fd-3m", "property": "Sommerfeld coefficient", "units": {"Sommerfeld coefficient": "mJ/(mol K²)"}, "notes": ["A measured coefficient includes the enhancement of the electrons' mass by phonons and by spin fluctuations.", "The measured volume is a single paper's, mostly at room temperature, and other papers' can differ from it by 1 or 2%.", "A value from a ground state's bands leaves out spin–orbit coupling.", "The starting structure is a measured one from the Crystallography Open Database, with 6 atoms in the primitive cell.", "A method without structure_from relaxed the crystal itself. Its time sums all of its runs on this crystal, with any search of magnetic orders. A method with structure_from starts from that ground state, whose runs its time leaves out, and so does one with relaxed_again_from, which then relaxes the crystal by its own method. Runs on elements and free atoms, which many crystals share, are mostly left out too. Machines differ, so like runs' times can differ severalfold. K-points are counted before symmetry."], "measured": [{"quantity": "Sommerfeld coefficient", "value": 3.12, "conditions": "from the heat capacity", "source": "quoted by Hungsberg, thesis, 1970"}], "calculated": {"the local density approximation": [{"method": "LDA's bands alone, averaged over about 0.1 eV", "program": "our DFT code", "values": {"Sommerfeld coefficient": 2.82}, "minus_measured": {"Sommerfeld coefficient": -0.3}, "volume_above_measured_percent": -7.5, "vCPU_hours": 0.049, "longest_run": "Our DFT code, LDA relaxation (6 atoms, 8×8×8 k-mesh, 4 steps): 11 s on 4 vCPUs (AMD EPYC)"}], "GGAs": [{"method": "AM05's bands alone, averaged over about 0.1 eV", "program": "VASP 6.6.1", "values": {"Sommerfeld coefficient": 2.78}, "minus_measured": {"Sommerfeld coefficient": -0.34}, "volume_above_measured_percent": -2.9}, {"method": "BLYP's bands alone, averaged over about 0.1 eV", "program": "our DFT code", "values": {"Sommerfeld coefficient": 2.77}, "minus_measured": {"Sommerfeld coefficient": -0.35}, "volume_above_measured_percent": 4.8, "vCPU_hours": 0.059, "longest_run": "Our DFT code, BLYP relaxation (6 atoms, 432 k-points, 5 steps): 15 s on 4 vCPUs (AMD EPYC)"}, {"method": "PBE's bands alone, averaged over about 0.1 eV", "program": "VASP 6.6.1", "values": {"Sommerfeld coefficient": 2.77}, "minus_measured": {"Sommerfeld coefficient": -0.35}, "volume_above_measured_percent": 1.4}, {"method": "PBE's bands alone, averaged over about 0.1 eV", "program": "our DFT code", "values": {"Sommerfeld coefficient": 2.87}, "minus_measured": {"Sommerfeld coefficient": -0.25}, "volume_above_measured_percent": 0.9, "vCPU_hours": 0.06, "longest_run": "Our DFT code, PBE relaxation (6 atoms, 432 k-points, 5 steps): 13 s on 4 vCPUs (Intel Xeon)"}, {"method": "PBEsol's bands alone, averaged over about 0.1 eV", "program": "our DFT code", "values": {"Sommerfeld coefficient": 2.88}, "minus_measured": {"Sommerfeld coefficient": -0.24}, "volume_above_measured_percent": -3.7, "vCPU_hours": 0.044, "longest_run": "Our DFT code, PBEsol relaxation (6 atoms, 432 k-points, 4 steps): 9 s on 4 vCPUs (AMD EPYC)"}, {"method": "PBEsol's bands alone, averaged over about 0.1 eV", "program": "VASP 6.6.1", "values": {"Sommerfeld coefficient": 2.77}, "minus_measured": {"Sommerfeld coefficient": -0.35}, "volume_above_measured_percent": -3.1}, {"method": "revPBE's bands alone, averaged over about 0.1 eV", "program": "our DFT code", "values": {"Sommerfeld coefficient": 2.89}, "minus_measured": {"Sommerfeld coefficient": -0.23}, "volume_above_measured_percent": 3.6, "vCPU_hours": 0.054, "longest_run": "Our DFT code, revPBE relaxation (6 atoms, 432 k-points, 5 steps): 14 s on 4 vCPUs (AMD EPYC)"}, {"method": "RPBE's bands alone, averaged over about 0.1 eV", "program": "our DFT code", "values": {"Sommerfeld coefficient": 2.89}, "minus_measured": {"Sommerfeld coefficient": -0.23}, "volume_above_measured_percent": 4.6, "vCPU_hours": 0.058, "longest_run": "Our DFT code, RPBE relaxation (6 atoms, 432 k-points, 5 steps): 14 s on 4 vCPUs (AMD EPYC)"}], "GGAs with dispersion forces": [{"method": "BEEF-vdW's bands alone, averaged over about 0.1 eV", "program": "VASP 6.6.1", "values": {"Sommerfeld coefficient": 2.69}, "minus_measured": {"Sommerfeld coefficient": -0.43}, "volume_above_measured_percent": 4.2}, {"method": "optB86b-vdW's bands alone, averaged over about 0.1 eV", "program": "VASP 6.6.1", "values": {"Sommerfeld coefficient": 2.74}, "minus_measured": {"Sommerfeld coefficient": -0.38}, "volume_above_measured_percent": -1.0}, {"method": "optB88-vdW's bands alone, averaged over about 0.1 eV", "program": "VASP 6.6.1", "values": {"Sommerfeld coefficient": 2.68}, "minus_measured": {"Sommerfeld coefficient": -0.44}, "volume_above_measured_percent": 0.4}, {"method": "PBE+D3's bands alone, averaged over about 0.1 eV", "program": "our DFT code", "values": {"Sommerfeld coefficient": 2.87}, "minus_measured": {"Sommerfeld coefficient": -0.25}, "volume_above_measured_percent": -4.7, "vCPU_hours": 0.056, "longest_run": "Our DFT code, PBE+D3 single point with band energies (6 atoms, 8×8×8 k-mesh, bands at 108 k-points): 11 s on 4 vCPUs (Intel Xeon)"}, {"method": "rev-vdW-DF2's bands alone, averaged over about 0.1 eV", "program": "VASP 6.6.1", "values": {"Sommerfeld coefficient": 2.72}, "minus_measured": {"Sommerfeld coefficient": -0.4}, "volume_above_measured_percent": -0.4}, {"method": "revPBE+D3's bands alone, averaged over about 0.1 eV", "program": "our DFT code", "values": {"Sommerfeld coefficient": 2.86}, "minus_measured": {"Sommerfeld coefficient": -0.26}, "volume_above_measured_percent": -7.3, "vCPU_hours": 0.058, "longest_run": "Our DFT code, revPBE+D3 relaxation (6 atoms, 432 k-points, 5 steps): 13 s on 4 vCPUs (AMD EPYC)"}, {"method": "rVV10's bands alone, averaged over about 0.1 eV", "program": "VASP 6.6.1", "values": {"Sommerfeld coefficient": 2.74}, "minus_measured": {"Sommerfeld coefficient": -0.38}, "volume_above_measured_percent": 2.2}, {"method": "vdW-DF-cx's bands alone, averaged over about 0.1 eV", "program": "VASP 6.6.1", "values": {"Sommerfeld coefficient": 2.75}, "minus_measured": {"Sommerfeld coefficient": -0.37}, "volume_above_measured_percent": -1.8}, {"method": "vdW-DF2's bands alone, averaged over about 0.1 eV", "program": "VASP 6.6.1", "values": {"Sommerfeld coefficient": 2.66}, "minus_measured": {"Sommerfeld coefficient": -0.46}, "volume_above_measured_percent": 8.5}, {"method": "vdW-DF3-opt2's bands alone, averaged over about 0.1 eV", "program": "VASP 6.6.1", "values": {"Sommerfeld coefficient": 2.72}, "minus_measured": {"Sommerfeld coefficient": -0.4}, "volume_above_measured_percent": -1.0}], "meta-GGAs": [{"method": "LAK's bands alone, averaged over about 0.1 eV", "program": "VASP 6.6.1", "values": {"Sommerfeld coefficient": 2.78}, "minus_measured": {"Sommerfeld coefficient": -0.34}, "volume_above_measured_percent": 2.0}, {"method": "MS2's bands alone, averaged over about 0.1 eV", "program": "VASP 6.6.1", "values": {"Sommerfeld coefficient": 2.77}, "minus_measured": {"Sommerfeld coefficient": -0.35}, "volume_above_measured_percent": -3.3}, {"method": "OFR2's bands alone, averaged over about 0.1 eV", "program": "VASP 6.6.1", "values": {"Sommerfeld coefficient": 2.79}, "minus_measured": {"Sommerfeld coefficient": -0.33}, "volume_above_measured_percent": -4.3}, {"method": "revTPSS's bands alone, averaged over about 0.1 eV", "program": "VASP 6.6.1", "values": {"Sommerfeld coefficient": 2.81}, "minus_measured": {"Sommerfeld coefficient": -0.31}, "volume_above_measured_percent": -3.3}, {"method": "r²SCAN's bands alone, averaged over about 0.1 eV", "program": "our DFT code", "values": {"Sommerfeld coefficient": 2.78}, "minus_measured": {"Sommerfeld coefficient": -0.34}, "volume_above_measured_percent": -2.7, "vCPU_hours": 0.058, "longest_run": "Our DFT code, r²SCAN relaxation (6 atoms, 432 k-points, 3 steps): 13 s on 4 vCPUs (Intel Xeon Platinum 8488C)"}, {"method": "r²SCAN's bands alone, averaged over about 0.1 eV", "program": "VASP 6.6.1", "values": {"Sommerfeld coefficient": 2.68}, "minus_measured": {"Sommerfeld coefficient": -0.44}, "volume_above_measured_percent": -2.6}, {"method": "r²SCAN's bands alone, averaged over about 0.1 eV", "program": "ABINIT 10.8.3", "values": {"Sommerfeld coefficient": 2.7}, "minus_measured": {"Sommerfeld coefficient": -0.42}, "volume_above_measured_percent": -2.0}, {"method": "r²SCAN+D3's bands alone, averaged over about 0.1 eV", "program": "our DFT code", "values": {"Sommerfeld coefficient": 2.76}, "minus_measured": {"Sommerfeld coefficient": -0.36}, "volume_above_measured_percent": -5.1, "vCPU_hours": 0.099, "longest_run": "Our DFT code, r²SCAN+D3 relaxation (6 atoms, 432 k-points, 5 steps): 23 s on 4 vCPUs (AMD EPYC)"}, {"method": "r²SCAN+D4's bands alone, averaged over about 0.1 eV", "program": "our DFT code", "values": {"Sommerfeld coefficient": 2.77}, "minus_measured": {"Sommerfeld coefficient": -0.35}, "volume_above_measured_percent": -3.8, "vCPU_hours": 0.092, "longest_run": "Our DFT code, r²SCAN+D4 single point (6 atoms, 7×7×7 k-mesh, spin-polarised, light settings): 20 s on 4 vCPUs (AMD EPYC)"}, {"method": "r²SCAN+rVV10's bands alone, averaged over about 0.1 eV", "program": "our DFT code", "values": {"Sommerfeld coefficient": 2.78}, "minus_measured": {"Sommerfeld coefficient": -0.34}, "volume_above_measured_percent": -3.7, "vCPU_hours": 0.12, "longest_run": "Our DFT code, r²SCAN+rVV10 relaxation (6 atoms, 432 k-points, 4 steps): 30 s on 4 vCPUs (AMD EPYC)"}, {"method": "r²SCAN-L's bands alone, averaged over about 0.1 eV", "program": "VASP 6.6.1", "values": {"Sommerfeld coefficient": 2.8}, "minus_measured": {"Sommerfeld coefficient": -0.32}, "volume_above_measured_percent": -1.3}, {"method": "SCAN's bands alone, averaged over about 0.1 eV", "program": "VASP 6.6.1", "values": {"Sommerfeld coefficient": 2.68}, "minus_measured": {"Sommerfeld coefficient": -0.44}, "volume_above_measured_percent": -4.6}]}}